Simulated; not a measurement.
{"formula": "VSe2", "space_group": "P-3m1", "property": "sound and Debye temperature", "units": {"Debye temperature": "K"}, "notes": ["The starting structure is a calculated one from the Materials Project, with 3 atoms in the primitive cell.", "Each ground state has the lowest of a few collinear magnetic orders, which needn't be the real crystal's.", "A method without structure_from relaxed the crystal itself. Its time sums all of its runs on this crystal, with any search of magnetic orders. A method with structure_from starts from that ground state, whose runs its time leaves out, and so does one with relaxed_again_from, which then relaxes the crystal by its own method. Runs on elements and free atoms, which many crystals share, are mostly left out too. Machines differ, so like runs' times can differ severalfold. K-points are counted before symmetry."], "measured": [{"quantity": "Debye temperature", "value": 213, "conditions": "in the charge-density-wave state, from the low-temperature heat capacity", "source": "Yadav and Rastogi, arXiv:0808.1332, 2008"}], "calculated": {"hybrid functionals": [{"method": "HSE06+D3, from the polycrystal's moduli", "program": "dft", "structure_from": "HSE06+D3", "calculation": "small strains in HSE06", "magnetic_order_of_its_ground_state": "antiferromagnetic", "notes": ["Those differ slightly, which adds to the error of any difference between the runs, and can by itself fail a check."], "caution": "Some of these results are doubtful; see the notes after them.", "values": {"Debye temperature": 295}, "minus_measured": {"Debye temperature": 82}, "vCPU_hours": 38, "longest_run": "HSE06+D3 single point for the elastic constants (6 atoms, 200 k-points, spin-polarised): 13 min on 16 vCPUs (Intel Xeon)", "notes_on_the_results": {"notes": ["Its relaxed structure has space group C2/m.", "The DFT code strained the relaxed crystal in HSE06+D3. Its largest moment is 1.35 μB. Its stresses are corrected for a coarse k-mesh by runs of r²SCAN+rVV10.", "r²SCAN has next to no gap there, so that correction is rough.", "With 200 k-points on the coarse mesh in place of 128, the bulk and shear moduli are 51.4 and 34.8 GPa, and single strains' stiffnesses move by up to 5%."]}}, {"method": "PBE0, from the polycrystal's moduli", "program": "dft", "structure_from": "PBE0", "calculation": "small strains in a hybrid", "magnetic_order_of_its_ground_state": "ferromagnetic, undecided", "notes": ["The DFT code strained the relaxed crystal in PBE0. Its stresses aren't corrected for its coarse k-mesh, since r²SCAN may not hold this insulator's state."], "values": {"Debye temperature": 184}, "minus_measured": {"Debye temperature": -29}, "vCPU_hours": 1.1, "longest_run": "PBE0 relaxation in a fixed cell for the elastic constants (3 atoms, 405 k-points, spin-polarised, 3 steps): 89 s on 16 vCPUs (Intel Xeon)"}]}, "without_a_value": [{"methods": ["small strains in a hybrid, on HSEsol"], "why": "It ran, and gave no value of this that we count. Its report says: There are no reliable elastic constants in HSEsol. The different strains' stresses disagree too much to give reliable elastic constants."}, {"methods": ["small strains in a hybrid, on B3LYP"], "why": "It wasn't run, since the ground state that it starts from stopped without a result."}, {"methods": ["small strains in a hybrid, on r²SCANh"], "why": "It ran, and gave no value of this that we count. Its report says: There are no reliable elastic constants in r²SCANh. The different strains' stresses disagree too much to give reliable elastic constants."}, {"methods": ["small strains in a hybrid, on r²SCAN0"], "why": "It gave no result. The electrons did not reach self-consistency."}]}